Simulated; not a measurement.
{"formula": "MnCO3", "space_group": "R-3c", "property": "heat capacity and entropy", "units": {"heat capacity": "J/(K·mol of atoms)", "standard entropy": "J/(K·mol of atoms)"}, "notes": ["A measured heat capacity is at constant pressure, and so tends to lie above one at constant volume. It also includes any share of the spins and of the conduction electrons.", "A measured entropy includes any share of the spins and of the conduction electrons, and what expansion adds, which a value at a fixed volume leaves out.", "The starting structure is a measured one from the Crystallography Open Database, with 10 atoms in the primitive cell.", "The ground states with a U are in r²SCAN+U (U = 1.7 eV on Mn).", "Each ground state has the lowest of a few collinear magnetic orders, which needn't be the real crystal's.", "A method without structure_from relaxed the crystal itself. Its time sums all of its runs on this crystal, with any search of magnetic orders. A method with structure_from starts from that ground state, whose runs its time leaves out, and so does one with relaxed_again_from, which then relaxes the crystal by its own method. Runs on elements and free atoms, which many crystals share, are mostly left out too. Machines differ, so like runs' times can differ severalfold. K-points are counted before symmetry."], "measured": [{"quantity": "heat capacity", "value": 16.16, "conditions": "at 298 K", "source": "assessed by Robie and Hemingway, U.S. Geological Survey Bulletin 2131, 1995"}, {"quantity": "standard entropy", "value": 19.6, "conditions": "at 298 K", "source": "assessed by Robie and Hemingway, U.S. Geological Survey Bulletin 2131, 1995"}], "calculated": {"learned potentials": [{"method": "PET-OMat, quasi-harmonic to first order, at constant pressure, on a structure that the potential relaxed and DFT didn't, at 300 K", "program": "the learned potential PET-OMat", "relaxed_again_from": "r²SCAN+U", "calculation": "quasi-harmonic phonons in a learned potential", "values": {"heat capacity": 16.4}, "minus_measured": {"heat capacity": 0.2}, "vCPU_hours": 0.078, "longest_run": "The learned potential PET-OMat, relaxation, and quasi-harmonic phonons in supercells (10-atom unit cell): 53 s on 4 vCPUs (Intel Xeon)"}], "GGAs": [{"method": "PBEsol, quasi-harmonic to first order, at constant pressure, with the electrons' part, if any, at 300 K, on the crystal relaxed again in that", "program": "The DFT code; the learned potential PET-OMat", "relaxed_again_from": "r²SCAN+U", "calculation": "quasi-harmonic phonons", "magnetic_order_of_its_ground_state": "antiferromagnetic", "notes": ["Learned potentials only chose its wavevectors and screened its stability."], "values": {"heat capacity": 16.3}, "minus_measured": {"heat capacity": 0.1}, "vCPU_hours": 2.0, "longest_run": "PBEsol single point (20 atoms, 128 k-points, spin-polarised): 37 s on 16 vCPUs (Intel Xeon)"}], "functionals with a Hubbard U": [{"method": "r²SCAN+U, quasi-harmonic to first order, at constant pressure, with the electrons' part, if any, at 300 K", "program": "The DFT code; the learned potential PET-OMat", "structure_from": "r²SCAN+U", "calculation": "quasi-harmonic phonons", "magnetic_order_of_its_ground_state": "antiferromagnetic", "notes": ["Learned potentials only chose its wavevectors and screened its stability."], "values": {"heat capacity": 16.0}, "minus_measured": {"heat capacity": -0.2}, "vCPU_hours": 2.5, "longest_run": "r²SCAN+U single point (10 atoms, 245 k-points, spin-polarised): 45 s on 4 vCPUs (Intel Xeon)"}]}, "without_a_value": [{"methods": ["quasi-harmonic phonons in a learned potential (potential: PET-MAD)"], "why": "Our set-up doesn't run it: PET-MAD learned from calculations without spin."}, {"methods": ["quasi-harmonic phonons in a learned potential (potential: PET-OMAD)"], "why": "Our set-up doesn't run it: PET-OMAD learned from calculations without spin."}]}